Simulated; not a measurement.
{"formula": "Sr2SnSe5", "space_group": "P2_12_12", "property": "cell", "units": {"volume": "Å³ per atom", "a": "Å", "b": "Å", "c": "Å"}, "notes": ["The measured volume is a single paper's, mostly at room temperature, and other papers' can differ from it by 1 or 2%.", "A calculated cell leaves out zero-point and thermal expansion, unless its method names them.", "The starting structure is a measured one from the Crystallography Open Database, with 64 atoms in the primitive cell.", "A method without structure_from relaxed the crystal itself. Its time sums all of its runs on this crystal, with any search of magnetic orders. A method with structure_from starts from that ground state, whose runs its time leaves out, and so does one with relaxed_again_from, which then relaxes the crystal by its own method. Runs on elements and free atoms, which many crystals share, are mostly left out too. Machines differ, so like runs' times can differ severalfold. K-points are counted before symmetry."], "measured": [{"quantity": "volume", "value": 26.99, "conditions": "at an unlisted temperature", "source": "Assoud et al., Chemistry of Materials, 2004; COD 4000404"}, {"quantity": "a", "value": 12.057, "conditions": "at an unlisted temperature", "source": "Assoud et al., Chemistry of Materials, 2004; COD 4000404"}, {"quantity": "b", "value": 16.583, "conditions": "at an unlisted temperature", "source": "Assoud et al., Chemistry of Materials, 2004; COD 4000404"}, {"quantity": "c", "value": 8.639, "conditions": "at an unlisted temperature", "source": "Assoud et al., Chemistry of Materials, 2004; COD 4000404"}], "calculated": {"the local density approximation": [{"method": "LDA", "program": "our DFT code", "values": {"volume": 25.28, "a": 11.905, "b": 16.16, "c": 8.408}, "minus_measured": {"volume": -1.71, "a": -0.152, "b": -0.423, "c": -0.231}, "volume_above_measured_percent": -6.4, "vCPU_hours": 4.4, "longest_run": "Our DFT code, LDA single point (64 atoms, 36 k-points): 6.2 min on 16 vCPUs (Intel Xeon)"}], "GGAs": [{"method": "AM05", "program": "VASP 6.6.1", "values": {"volume": 26.79, "a": 12.074, "b": 16.503, "c": 8.604}, "minus_measured": {"volume": -0.2, "a": 0.017, "b": -0.08, "c": -0.035}, "volume_above_measured_percent": -0.7}, {"method": "BLYP", "program": "our DFT code", "values": {"volume": 30.24, "a": 12.456, "b": 17.322, "c": 8.971}, "minus_measured": {"volume": 3.25, "a": 0.399, "b": 0.739, "c": 0.332}, "volume_above_measured_percent": 12.1, "vCPU_hours": 3.1, "longest_run": "Our DFT code, BLYP relaxation (64 atoms, 8 k-points, 8 steps): 3.8 min on 16 vCPUs (Intel Xeon)"}, {"method": "PBE", "program": "VASP 6.6.1", "values": {"volume": 28.08, "a": 12.239, "b": 16.797, "c": 8.741}, "minus_measured": {"volume": 1.09, "a": 0.182, "b": 0.214, "c": 0.102}, "volume_above_measured_percent": 4.0}, {"method": "PBE", "program": "our DFT code", "values": {"volume": 28.06, "a": 12.234, "b": 16.798, "c": 8.738}, "minus_measured": {"volume": 1.07, "a": 0.177, "b": 0.215, "c": 0.099}, "volume_above_measured_percent": 4.0, "vCPU_hours": 5.5, "longest_run": "Our DFT code, PBE single point with band energies (64 atoms, 18 k-points, bands at 13 k-points): 6.8 min on 16 vCPUs (Intel Xeon)"}, {"method": "PBEsol", "program": "our DFT code", "values": {"volume": 26.27, "a": 12.031, "b": 16.385, "c": 8.528}, "minus_measured": {"volume": -0.72, "a": -0.026, "b": -0.198, "c": -0.111}, "volume_above_measured_percent": -2.7, "vCPU_hours": 3.4, "longest_run": "Our DFT code, PBEsol single point (64 atoms, 45 k-points): 3.5 min on 16 vCPUs (Intel Xeon)"}, {"method": "PBEsol", "program": "VASP 6.6.1", "values": {"volume": 26.3, "a": 12.041, "b": 16.385, "c": 8.531}, "minus_measured": {"volume": -0.69, "a": -0.016, "b": -0.198, "c": -0.108}, "volume_above_measured_percent": -2.6}, {"method": "revPBE", "program": "our DFT code", "values": {"volume": 29.22, "a": 12.342, "b": 17.065, "c": 8.88}, "minus_measured": {"volume": 2.23, "a": 0.285, "b": 0.482, "c": 0.241}, "volume_above_measured_percent": 8.3, "vCPU_hours": 2.7, "longest_run": "Our DFT code, revPBE single point with band energies (64 atoms, 8 k-points, bands at 33 k-points): 5.8 min on 16 vCPUs (Intel Xeon)"}, {"method": "RPBE", "program": "our DFT code", "values": {"volume": 29.67, "a": 12.385, "b": 17.167, "c": 8.93}, "minus_measured": {"volume": 2.68, "a": 0.328, "b": 0.584, "c": 0.291}, "volume_above_measured_percent": 9.9, "vCPU_hours": 2.8, "longest_run": "Our DFT code, RPBE single point with band energies (64 atoms, 8 k-points, bands at 33 k-points): 4.1 min on 16 vCPUs (Intel Xeon)"}], "GGAs with dispersion forces": [{"method": "BEEF-vdW", "program": "VASP 6.6.1", "values": {"volume": 28.81, "a": 12.334, "b": 16.976, "c": 8.806}, "minus_measured": {"volume": 1.82, "a": 0.277, "b": 0.393, "c": 0.167}, "volume_above_measured_percent": 6.7}, {"method": "optB86b-vdW", "program": "VASP 6.6.1", "values": {"volume": 26.89, "a": 12.134, "b": 16.524, "c": 8.582}, "minus_measured": {"volume": -0.1, "a": 0.077, "b": -0.059, "c": -0.057}, "volume_above_measured_percent": -0.4}, {"method": "optB88-vdW", "program": "VASP 6.6.1", "values": {"volume": 27.44, "a": 12.205, "b": 16.654, "c": 8.639}, "minus_measured": {"volume": 0.45, "a": 0.148, "b": 0.071, "c": 0.0}, "volume_above_measured_percent": 1.7}, {"method": "PBE+D3", "program": "our DFT code", "values": {"volume": 26.44, "a": 12.092, "b": 16.426, "c": 8.521}, "minus_measured": {"volume": -0.55, "a": 0.035, "b": -0.157, "c": -0.118}, "volume_above_measured_percent": -2.0, "vCPU_hours": 3.4, "longest_run": "Our DFT code, PBE+D3 single point with band energies (64 atoms, 18 k-points, bands at 36 k-points): 2.9 min on 16 vCPUs (AMD EPYC)"}, {"method": "rev-vdW-DF2", "program": "VASP 6.6.1", "values": {"volume": 26.97, "a": 12.144, "b": 16.544, "c": 8.592}, "minus_measured": {"volume": -0.02, "a": 0.087, "b": -0.039, "c": -0.047}, "volume_above_measured_percent": -0.1}, {"method": "revPBE+D3", "program": "our DFT code", "values": {"volume": 26.0, "a": 12.07, "b": 16.328, "c": 8.442}, "minus_measured": {"volume": -0.99, "a": 0.013, "b": -0.255, "c": -0.197}, "volume_above_measured_percent": -3.7, "vCPU_hours": 3.8, "longest_run": "Our DFT code, revPBE+D3 relaxation (64 atoms, 12 k-points, 6 steps): 3.2 min on 16 vCPUs (Intel Xeon)"}, {"method": "rVV10", "program": "VASP 6.6.1", "values": {"volume": 28.1, "a": 12.301, "b": 16.805, "c": 8.701}, "minus_measured": {"volume": 1.11, "a": 0.244, "b": 0.222, "c": 0.062}, "volume_above_measured_percent": 4.1}, {"method": "vdW-DF-cx", "program": "VASP 6.6.1", "values": {"volume": 26.44, "a": 12.082, "b": 16.416, "c": 8.531}, "minus_measured": {"volume": -0.55, "a": 0.025, "b": -0.167, "c": -0.108}, "volume_above_measured_percent": -2.0}, {"method": "vdW-DF2", "program": "VASP 6.6.1", "values": {"volume": 30.23, "a": 12.545, "b": 17.277, "c": 8.926}, "minus_measured": {"volume": 3.24, "a": 0.488, "b": 0.694, "c": 0.287}, "volume_above_measured_percent": 12.0}, {"method": "vdW-DF3-opt2", "program": "VASP 6.6.1", "values": {"volume": 26.74, "a": 12.121, "b": 16.486, "c": 8.564}, "minus_measured": {"volume": -0.25, "a": 0.064, "b": -0.097, "c": -0.075}, "volume_above_measured_percent": -0.9}], "meta-GGAs": [{"method": "LAK", "program": "VASP 6.6.1", "values": {"volume": 28.9, "a": 12.297, "b": 17.029, "c": 8.832}, "minus_measured": {"volume": 1.91, "a": 0.24, "b": 0.446, "c": 0.193}, "volume_above_measured_percent": 7.1}, {"method": "MS2", "program": "VASP 6.6.1", "values": {"volume": 27.28, "a": 12.16, "b": 16.586, "c": 8.657}, "minus_measured": {"volume": 0.29, "a": 0.103, "b": 0.003, "c": 0.018}, "volume_above_measured_percent": 1.1}, {"method": "r²SCAN", "program": "our DFT code", "values": {"volume": 27.65, "a": 12.169, "b": 16.726, "c": 8.695}, "minus_measured": {"volume": 0.66, "a": 0.112, "b": 0.143, "c": 0.056}, "volume_above_measured_percent": 2.5, "vCPU_hours": 2.6, "longest_run": "Our DFT code, r²SCAN single point with band energies (64 atoms, 8 k-points, bands at 34 k-points): 2.5 min on 16 vCPUs (AMD EPYC)"}, {"method": "r²SCAN", "program": "VASP 6.6.1", "values": {"volume": 27.65, "a": 12.171, "b": 16.725, "c": 8.693}, "minus_measured": {"volume": 0.66, "a": 0.114, "b": 0.142, "c": 0.054}, "volume_above_measured_percent": 2.4}, {"method": "r²SCAN", "program": "ABINIT 10.8.3", "values": {"volume": 27.62, "a": 12.166, "b": 16.719, "c": 8.691}, "minus_measured": {"volume": 0.63, "a": 0.109, "b": 0.136, "c": 0.052}, "volume_above_measured_percent": 2.3}, {"method": "r²SCAN+D3", "program": "our DFT code", "values": {"volume": 26.95, "a": 12.103, "b": 16.561, "c": 8.604}, "minus_measured": {"volume": -0.04, "a": 0.046, "b": -0.022, "c": -0.035}, "volume_above_measured_percent": -0.2, "vCPU_hours": 3.2, "longest_run": "Our DFT code, r²SCAN+D3 single point (64 atoms, 8 k-points, spin-polarised): 4.1 min on 16 vCPUs (Intel Xeon)"}, {"method": "r²SCAN+D4", "program": "our DFT code", "values": {"volume": 27.42, "a": 12.137, "b": 16.693, "c": 8.66}, "minus_measured": {"volume": 0.43, "a": 0.08, "b": 0.11, "c": 0.021}, "volume_above_measured_percent": 1.6, "vCPU_hours": 2.8, "longest_run": "Our DFT code, r²SCAN+D4 single point with band energies (64 atoms, 8 k-points, bands at 34 k-points): 3.1 min on 16 vCPUs (Intel Xeon)"}, {"method": "r²SCAN+rVV10", "program": "our DFT code", "values": {"volume": 27.0, "a": 12.113, "b": 16.569, "c": 8.609}, "minus_measured": {"volume": 0.01, "a": 0.056, "b": -0.014, "c": -0.03}, "volume_above_measured_percent": 0.0, "vCPU_hours": 3.0, "longest_run": "Our DFT code, r²SCAN+rVV10 single point (64 atoms, 8 k-points, spin-polarised): 3.4 min on 16 vCPUs (Intel Xeon)"}], "hybrid functionals": [{"method": "B3LYP", "program": "our DFT code", "values": {"volume": 29.52, "a": 12.301, "b": 17.192, "c": 8.934}, "minus_measured": {"volume": 2.53, "a": 0.244, "b": 0.609, "c": 0.295}, "volume_above_measured_percent": 9.4, "vCPU_hours": 8.3, "longest_run": "Our DFT code, B3LYP single point with band energies (64 atoms, 4 k-points, bands at 1 k-point): 6.3 min on 32 vCPUs (Intel Xeon)"}, {"method": "HSE06", "program": "our DFT code", "values": {"volume": 27.68, "a": 12.129, "b": 16.726, "c": 8.733}, "minus_measured": {"volume": 0.69, "a": 0.072, "b": 0.143, "c": 0.094}, "volume_above_measured_percent": 2.6, "vCPU_hours": 6.6, "longest_run": "Our DFT code, check of an input that wasn't run, unfinished: 2.8 min on 32 vCPUs (Intel Xeon)"}, {"method": "HSE06+D3", "program": "our DFT code", "values": {"volume": 25.67, "a": 11.952, "b": 16.268, "c": 8.449}, "minus_measured": {"volume": -1.32, "a": -0.105, "b": -0.315, "c": -0.19}, "volume_above_measured_percent": -4.9, "vCPU_hours": 7.7, "longest_run": "Our DFT code, r²SCAN+rVV10 relaxation (64 atoms, 32 k-points, 8 steps): 7.3 min on 16 vCPUs (AMD EPYC)"}, {"method": "HSEsol", "program": "our DFT code", "values": {"volume": 26.44, "a": 12.001, "b": 16.455, "c": 8.57}, "minus_measured": {"volume": -0.55, "a": -0.056, "b": -0.128, "c": -0.069}, "volume_above_measured_percent": -2.0, "vCPU_hours": 382, "longest_run": "Our DFT code, HSEsol single point with band energies, unfinished (64 atoms, 4 k-points, bands at 2 k-points): 10 h on 32 vCPUs (Intel Xeon)"}, {"method": "PBE0", "program": "our DFT code", "values": {"volume": 27.68, "a": 12.124, "b": 16.731, "c": 8.732}, "minus_measured": {"volume": 0.69, "a": 0.067, "b": 0.148, "c": 0.093}, "volume_above_measured_percent": 2.5, "vCPU_hours": 5.5, "longest_run": "Our DFT code, r²SCAN single point with band energies (64 atoms, 8 k-points, bands at 34 k-points): 3.4 min on 16 vCPUs (Intel Xeon)"}, {"method": "r²SCAN0", "program": "our DFT code", "values": {"volume": 27.53, "a": 12.099, "b": 16.708, "c": 8.717}, "minus_measured": {"volume": 0.54, "a": 0.042, "b": 0.125, "c": 0.078}, "volume_above_measured_percent": 2.0, "vCPU_hours": 6.2, "longest_run": "Our DFT code, r²SCAN0 single point with band energies (64 atoms, 4 k-points, bands at 1 k-point): 3.8 min on 32 vCPUs (AMD EPYC)"}, {"method": "r²SCANh", "program": "our DFT code", "values": {"volume": 27.64, "a": 12.138, "b": 16.719, "c": 8.716}, "minus_measured": {"volume": 0.65, "a": 0.081, "b": 0.136, "c": 0.077}, "volume_above_measured_percent": 2.4, "vCPU_hours": 5.7, "longest_run": "Our DFT code, r²SCAN single point with band energies (64 atoms, 8 k-points, bands at 33 k-points): 3.3 min on 16 vCPUs (AMD EPYC)"}]}, "without_a_value": [{"methods": ["HSE06 in VASP"], "why": "It gave no result. The cell is over our size limit for HSE06 in VASP, which counts its volume, electrons and k-points."}, {"methods": ["SCAN in VASP", "OFR2 in VASP"], "why": "It gave no result. It was stopped before it finished."}, {"methods": ["revTPSS in VASP"], "why": "Our set-up doesn't run it."}, {"methods": ["r²SCAN-L in VASP"], "why": "Our set-up doesn't run it."}]}